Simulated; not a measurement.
{"formula": "AlSb", "space_group": "F-43m", "property": "permittivity and refractive index", "units": {}, "notes": ["A static permittivity can change greatly with temperature where a phonon is soft.", "The starting structure is a measured one from the Crystallography Open Database, with 2 atoms in the primitive cell.", "A method without structure_from relaxed the crystal itself. Its time sums all of its runs on this crystal, with any search of magnetic orders. A method with structure_from starts from that ground state, whose runs its time leaves out, and so does one with relaxed_again_from, which then relaxes the crystal by its own method. Runs on elements and free atoms, which many crystals share, are mostly left out too. Machines differ, so like runs' times can differ severalfold. K-points are counted before symmetry."], "caution": "Some of these results are doubtful; see the notes after them.", "measured": [{"quantity": "static permittivity", "value": 12.04, "conditions": "at room temperature, by infrared measurement", "source": "quoted by Young and Frederikse, Journal of Physical and Chemical Reference Data, 1973"}, {"quantity": "electronic permittivity", "value": 10.24, "conditions": "at 300 K", "source": "quoted by Skelton et al., arXiv:2005.00277, 2020"}], "calculated": {"the local density approximation": [{"method": "LDA", "program": "our DFT code", "structure_from": "LDA", "calculation": "the dielectric response", "caution": "Some of these results are doubtful; see the notes after them.", "values": {"static permittivity": 13.1, "electronic permittivity": 11.7}, "minus_measured": {"static permittivity": 1.1, "electronic permittivity": 1.5}, "vCPU_hours": 0.012, "longest_run": "Our DFT code, LDA DFPT Γ-point phonons, permittivity and Born charges with their ground state (2 atoms, 7×7×7 k-mesh, 10×10×10 non-uniform k-mesh for the field's response in a reduced basis): 11 s on 4 vCPUs (Intel Xeon)"}], "GGAs": [{"method": "BLYP", "program": "our DFT code", "structure_from": "BLYP", "calculation": "the dielectric response", "caution": "Some of these results are doubtful; see the notes after them.", "values": {"static permittivity": 13.9, "electronic permittivity": 12.3}, "minus_measured": {"static permittivity": 1.9, "electronic permittivity": 2.1}, "vCPU_hours": 0.019, "longest_run": "Our DFT code, BLYP DFPT Γ-point phonons, permittivity and Born charges with their ground state (2 atoms, 7×7×7 k-mesh, 10×10×10 non-uniform k-mesh for the field's response in a reduced basis): 17 s on 4 vCPUs (Intel Xeon)", "notes_on_the_results": {"notes": ["In BLYP, whose gaps are usually too narrow, the least direct gap is only 0.88 eV, so the index and the figures that follow from it may be too large."]}}, {"method": "PBE", "program": "our DFT code", "structure_from": "PBE", "calculation": "the dielectric response", "caution": "Some of these results are doubtful; see the notes after them.", "values": {"static permittivity": 13.4, "electronic permittivity": 12.0}, "minus_measured": {"static permittivity": 1.4, "electronic permittivity": 1.8}, "vCPU_hours": 0.012, "longest_run": "Our DFT code, PBE DFPT Γ-point phonons, permittivity and Born charges with their ground state (2 atoms, 7×7×7 k-mesh, 10×10×10 non-uniform k-mesh for the field's response in a reduced basis): 11 s on 4 vCPUs (Intel Xeon)", "notes_on_the_results": {"notes": ["In PBE, whose gaps are usually too narrow, the least direct gap is only 1.28 eV, so the index and the figures that follow from it may be too large."]}}, {"method": "PBEsol", "program": "our DFT code", "structure_from": "PBEsol", "calculation": "the dielectric response", "caution": "Some of these results are doubtful; see the notes after them.", "values": {"static permittivity": 13.2, "electronic permittivity": 11.9}, "minus_measured": {"static permittivity": 1.2, "electronic permittivity": 1.7}, "vCPU_hours": 0.011, "longest_run": "Our DFT code, PBEsol DFPT Γ-point phonons, permittivity and Born charges with their ground state (2 atoms, 7×7×7 k-mesh, 10×10×10 non-uniform k-mesh for the field's response in a reduced basis): 10 s on 4 vCPUs (Intel Xeon)", "notes_on_the_results": {"notes": ["In PBEsol, whose gaps are usually too narrow, the least direct gap is only 1.47 eV, so the index and the figures that follow from it may be too large."]}}, {"method": "PBEsol, on the structure from r²SCAN+rVV10", "program": "our DFT code", "structure_from": "r²SCAN+rVV10", "calculation": "the electrons' response", "values": {"electronic permittivity": 11.9}, "minus_measured": {"electronic permittivity": 1.7}, "vCPU_hours": 0.01, "longest_run": "Our DFT code, PBEsol DFPT permittivity and Born charges with their ground state (2 atoms, 6×6×6 k-mesh, 8×8×8 non-uniform k-mesh for the field's response in a reduced basis): 8 s on 4 vCPUs (Intel Xeon)"}, {"method": "revPBE", "program": "our DFT code", "structure_from": "revPBE", "calculation": "the dielectric response", "caution": "Some of these results are doubtful; see the notes after them.", "values": {"static permittivity": 13.3, "electronic permittivity": 11.9}, "minus_measured": {"static permittivity": 1.3, "electronic permittivity": 1.7}, "vCPU_hours": 0.016, "longest_run": "Our DFT code, revPBE DFPT Γ-point phonons, permittivity and Born charges with their ground state (2 atoms, 7×7×7 k-mesh, 10×10×10 non-uniform k-mesh for the field's response in a reduced basis): 14 s on 4 vCPUs (Intel Xeon)", "notes_on_the_results": {"notes": ["In revPBE, whose gaps are usually too narrow, the least direct gap is only 1.22 eV, so the index and the figures that follow from it may be too large."]}}, {"method": "RPBE", "program": "our DFT code", "structure_from": "RPBE", "calculation": "the dielectric response", "caution": "Some of these results are doubtful; see the notes after them.", "values": {"static permittivity": 13.3, "electronic permittivity": 11.9}, "minus_measured": {"static permittivity": 1.3, "electronic permittivity": 1.7}, "vCPU_hours": 0.013, "longest_run": "Our DFT code, RPBE DFPT Γ-point phonons, permittivity and Born charges with their ground state (2 atoms, 7×7×7 k-mesh, 10×10×10 non-uniform k-mesh for the field's response in a reduced basis): 12 s on 4 vCPUs (Intel Xeon)", "notes_on_the_results": {"notes": ["In RPBE, whose gaps are usually too narrow, the least direct gap is only 1.20 eV, so the index and the figures that follow from it may be too large."]}}], "GGAs with dispersion forces": [{"method": "PBE+D3", "program": "our DFT code", "structure_from": "PBE+D3", "calculation": "the dielectric response", "caution": "Some of these results are doubtful; see the notes after them.", "values": {"static permittivity": 12.9, "electronic permittivity": 11.6}, "minus_measured": {"static permittivity": 0.9, "electronic permittivity": 1.4}, "vCPU_hours": 0.0078, "longest_run": "Our DFT code, PBE+D3 DFPT Γ-point phonons, permittivity and Born charges with their ground state (2 atoms, 6×6×6 k-mesh, 8×8×8 non-uniform k-mesh for the field's response in a reduced basis): 7 s on 4 vCPUs (Intel Xeon)"}, {"method": "revPBE+D3", "program": "our DFT code", "structure_from": "revPBE+D3", "calculation": "the dielectric response", "caution": "Some of these results are doubtful; see the notes after them.", "values": {"static permittivity": 12.4, "electronic permittivity": 11.3}, "minus_measured": {"static permittivity": 0.4, "electronic permittivity": 1.1}, "vCPU_hours": 0.012, "longest_run": "Our DFT code, revPBE+D3 DFPT Γ-point phonons, permittivity and Born charges with their ground state (2 atoms, 7×7×7 k-mesh, 10×10×10 non-uniform k-mesh for the field's response in a reduced basis): 11 s on 4 vCPUs (Intel Xeon)"}], "meta-GGAs": [{"method": "r²SCAN", "program": "our DFT code", "structure_from": "r²SCAN+rVV10", "calculation": "the dielectric response", "values": {"electronic permittivity": 10.2}, "minus_measured": {"electronic permittivity": 0.0}, "vCPU_hours": 0.034, "longest_run": "Our DFT code, r²SCAN DFPT permittivity and Born charges with their ground state (2 atoms, 6×6×6 k-mesh, 8×8×8 k-mesh for the field's response in a reduced basis): 19 s on 4 vCPUs (Intel Xeon)", "time_is_shared_with": ["r²SCAN+rVV10"]}, {"method": "r²SCAN", "program": "our DFT code", "structure_from": "r²SCAN", "calculation": "the dielectric response", "values": {"static permittivity": 11.5, "electronic permittivity": 10.2}, "minus_measured": {"static permittivity": -0.5, "electronic permittivity": 0.0}, "vCPU_hours": 0.021, "longest_run": "Our DFT code, r²SCAN DFPT Γ-point phonons, permittivity and Born charges with their ground state (2 atoms, 6×6×6 k-mesh, 8×8×8 k-mesh for the field's response in a reduced basis): 19 s on 4 vCPUs (Intel Xeon)"}, {"method": "r²SCAN", "program": "our DFT code", "structure_from": "r²SCAN+D4", "calculation": "the dielectric response", "values": {"electronic permittivity": 10.1}, "minus_measured": {"electronic permittivity": -0.1}, "vCPU_hours": 0.02, "longest_run": "Our DFT code, r²SCAN DFPT permittivity and Born charges with their ground state (2 atoms, 6×6×6 k-mesh, 8×8×8 k-mesh for the field's response in a reduced basis): 14 s on 4 vCPUs (Intel Xeon)", "time_is_shared_with": ["r²SCAN+D4"]}, {"method": "r²SCAN with spin–orbit coupling, by independent particles and with the shift to HSE06's gap", "program": "our DFT code", "structure_from": "r²SCAN+rVV10", "calculation": "an absorption spectrum with spin–orbit coupling", "values": {"electronic permittivity": 9.95}, "minus_measured": {"electronic permittivity": -0.29}, "vCPU_hours": 1.0, "longest_run": "Our DFT code, r²SCAN+SOC single point with independent-particle optics (2 atoms, 7×7×7 k-mesh, 42×42×42 k-mesh for the optics, 24 empty bands): 2.6 min on 16 vCPUs (Intel Xeon)"}, {"method": "r²SCAN+D3", "program": "our DFT code", "structure_from": "r²SCAN+D3", "calculation": "the dielectric response", "caution": "Some of these results are doubtful; see the notes after them.", "values": {"static permittivity": 11.4, "electronic permittivity": 10.1}, "minus_measured": {"static permittivity": -0.6, "electronic permittivity": -0.1}, "vCPU_hours": 0.02, "longest_run": "Our DFT code, r²SCAN+D3 DFPT Γ-point phonons, permittivity and Born charges with their ground state (2 atoms, 6×6×6 k-mesh, 8×8×8 k-mesh for the field's response in a reduced basis): 18 s on 4 vCPUs (Intel Xeon)"}, {"method": "r²SCAN+D4", "program": "our DFT code", "structure_from": "r²SCAN+D4", "calculation": "the dielectric response", "values": {"static permittivity": 11.4}, "minus_measured": {"static permittivity": -0.6}, "vCPU_hours": 0.02, "longest_run": "Our DFT code, r²SCAN DFPT permittivity and Born charges with their ground state (2 atoms, 6×6×6 k-mesh, 8×8×8 k-mesh for the field's response in a reduced basis): 14 s on 4 vCPUs (Intel Xeon)", "time_is_shared_with": ["r²SCAN"]}, {"method": "r²SCAN+rVV10", "program": "our DFT code", "structure_from": "r²SCAN+rVV10", "calculation": "the dielectric response", "values": {"static permittivity": 11.4}, "minus_measured": {"static permittivity": -0.6}, "vCPU_hours": 0.034, "longest_run": "Our DFT code, r²SCAN DFPT permittivity and Born charges with their ground state (2 atoms, 6×6×6 k-mesh, 8×8×8 k-mesh for the field's response in a reduced basis): 19 s on 4 vCPUs (Intel Xeon)", "time_is_shared_with": ["r²SCAN"]}, {"method": "r²SCAN+rVV10", "program": "VASP 6.6.1", "structure_from": "r²SCAN+rVV10", "calculation": "the dielectric response", "notes": ["VASP calculated the response to a field from finite fields, and the vibrations at Γ from displacements in r²SCAN+rVV10, for the crystal as our DFT code relaxed it."], "values": {"static permittivity": 11.3, "electronic permittivity": 10.1}, "minus_measured": {"static permittivity": -0.7, "electronic permittivity": -0.1}}, {"method": "r²SCAN+rVV10 with independent particles and r²SCAN+rVV10's gap", "program": "our DFT code", "structure_from": "r²SCAN+rVV10", "calculation": "an absorption spectrum", "values": {"electronic permittivity": 10.5}, "minus_measured": {"electronic permittivity": 0.3}, "vCPU_hours": 0.01, "longest_run": "Our DFT code, r²SCAN+rVV10 single point with independent-particle optics (2 atoms, 7×7×7 k-mesh, 12 empty bands): 6 s on 4 vCPUs (Intel Xeon)"}, {"method": "r²SCAN, on the structure from r²SCAN+rVV10", "program": "our DFT code", "structure_from": "r²SCAN+rVV10", "calculation": "the electrons' response", "values": {"electronic permittivity": 10.2}, "minus_measured": {"electronic permittivity": 0.0}, "vCPU_hours": 0.022, "longest_run": "Our DFT code, r²SCAN DFPT permittivity and Born charges with their ground state (2 atoms, 6×6×6 k-mesh, 8×8×8 k-mesh for the field's response in a reduced basis): 19 s on 4 vCPUs (Intel Xeon)"}], "hybrid functionals": [{"method": "B3LYP", "program": "our DFT code", "structure_from": "B3LYP", "calculation": "the dielectric response", "caution": "Some of these results are doubtful; see the notes after them.", "values": {"static permittivity": 11.5, "electronic permittivity": 10.0}, "minus_measured": {"static permittivity": -0.5, "electronic permittivity": -0.2}, "vCPU_hours": 0.31, "longest_run": "Our DFT code, B3LYP DFPT permittivity and Born charges with their ground state (2 atoms, 7×7×7 k-mesh): 31 s on 16 vCPUs (Intel Xeon)"}, {"method": "HSE06", "program": "our DFT code", "structure_from": "HSE06", "calculation": "the dielectric response", "values": {"static permittivity": 11.3, "electronic permittivity": 9.99}, "minus_measured": {"static permittivity": -0.7, "electronic permittivity": -0.25}, "vCPU_hours": 0.22, "longest_run": "Our DFT code, HSE06 DFPT permittivity and Born charges with their ground state (2 atoms, 4×4×4 k-mesh, 6×6×6 k-mesh for the field's response in a reduced basis, 3×3×3 k-mesh for the exact exchange in that response): 24 s on 16 vCPUs (Intel Xeon)"}, {"method": "HSE06+D3", "program": "our DFT code", "structure_from": "HSE06+D3", "calculation": "the dielectric response", "values": {"static permittivity": 10.9, "electronic permittivity": 9.78}, "minus_measured": {"static permittivity": -1.1, "electronic permittivity": -0.46}, "vCPU_hours": 0.84, "longest_run": "Our DFT code, HSE06+D3 DFPT Γ-point phonons with their ground state (2 atoms, 7×7×7 k-mesh): 2.2 min on 16 vCPUs (Intel Xeon)"}, {"method": "HSE06, on the structure from r²SCAN+rVV10", "program": "our DFT code", "structure_from": "r²SCAN+rVV10", "calculation": "the electrons' response", "values": {"electronic permittivity": 9.95}, "minus_measured": {"electronic permittivity": -0.29}, "vCPU_hours": 0.28, "longest_run": "Our DFT code, HSE06 DFPT permittivity and Born charges with their ground state (2 atoms, 4×4×4 k-mesh, 6×6×6 k-mesh for the field's response in a reduced basis, 3×3×3 k-mesh for the exact exchange in that response): 60 s on 16 vCPUs (Intel Xeon)"}, {"method": "HSEsol", "program": "our DFT code", "structure_from": "HSEsol", "calculation": "the dielectric response", "values": {"static permittivity": 11.3, "electronic permittivity": 9.98}, "minus_measured": {"static permittivity": -0.7, "electronic permittivity": -0.26}, "vCPU_hours": 0.21, "longest_run": "Our DFT code, HSEsol DFPT permittivity and Born charges with their ground state (2 atoms, 4×4×4 k-mesh, 6×6×6 k-mesh for the field's response in a reduced basis, 3×3×3 k-mesh for the exact exchange in that response): 23 s on 16 vCPUs (Intel Xeon)"}, {"method": "PBE0", "program": "our DFT code", "structure_from": "PBE0", "calculation": "the dielectric response", "caution": "Some of these results are doubtful; see the notes after them.", "values": {"static permittivity": 11.0, "electronic permittivity": 9.74}, "minus_measured": {"static permittivity": -1.0, "electronic permittivity": -0.5}, "vCPU_hours": 0.62, "longest_run": "Our DFT code, PBE0 DFPT Γ-point phonons with their ground state (2 atoms, 6×6×6 k-mesh): 97 s on 16 vCPUs (Intel Xeon)"}, {"method": "r²SCAN+rVV10 with independent particles and HSE06's gap", "program": "our DFT code", "structure_from": "r²SCAN+rVV10", "calculation": "an absorption spectrum", "values": {"electronic permittivity": 10.0}, "minus_measured": {"electronic permittivity": -0.2}, "vCPU_hours": 0.2, "longest_run": "Our DFT code, HSE06 single point with band energies (2 atoms, 6×6×6 k-mesh, bands at 3 k-points): 43 s on 16 vCPUs (Intel Xeon)"}, {"method": "r²SCAN0", "program": "our DFT code", "structure_from": "r²SCAN0", "calculation": "the dielectric response", "caution": "Some of these results are doubtful; see the notes after them.", "values": {"static permittivity": 10.5, "electronic permittivity": 9.19}, "minus_measured": {"static permittivity": -1.5, "electronic permittivity": -1.05}, "vCPU_hours": 0.41, "longest_run": "Our DFT code, r²SCAN0 DFPT permittivity and Born charges with their ground state (2 atoms, 7×7×7 k-mesh): 47 s on 16 vCPUs (Intel Xeon)"}, {"method": "r²SCANh", "program": "our DFT code", "structure_from": "r²SCANh", "calculation": "the dielectric response", "caution": "Some of these results are doubtful; see the notes after them.", "values": {"static permittivity": 11.0, "electronic permittivity": 9.68}, "minus_measured": {"static permittivity": -1.0, "electronic permittivity": -0.56}, "vCPU_hours": 0.55, "longest_run": "Our DFT code, r²SCANh DFPT permittivity and Born charges with their ground state (2 atoms, 7×7×7 k-mesh): 77 s on 16 vCPUs (Intel Xeon)"}], "GW and the Bethe–Salpeter equation": [{"method": "r²SCAN+rVV10 with independent particles and G₀W₀'s gap", "program": "our DFT code", "structure_from": "r²SCAN+rVV10", "calculation": "an absorption spectrum", "values": {"electronic permittivity": 9.6}, "minus_measured": {"electronic permittivity": -0.64}, "vCPU_hours": 0.6, "longest_run": "Our DFT code, G₀W₀@r²SCAN quasiparticle energies with their ground state (2 atoms, 2×2×2 k-mesh, 1,965 bands, 600 eV screening cutoff): 3.9 min on 4 vCPUs (Intel Xeon)"}]}, "notes_on_the_results": {"notes_on_several_methods": [{"methods": ["LDA", "BLYP", "PBE", "PBEsol", "revPBE", "RPBE", "PBE+D3", "revPBE+D3", "r²SCAN in our DFT code, on the structure from r²SCAN", "r²SCAN+D3"], "note": "The k-mesh may be coarse for the vibrations. It wasn't refined further, since a small error in their forces would change the static permittivity by under 4%."}, {"methods": ["B3LYP", "PBE0", "r²SCAN0", "r²SCANh"], "note": "The field's k-mesh was a little too coarse. So the response is corrected by two thirds of the change that r²SCAN shows from that mesh to a converged one, since HSE06's electronic permittivity changed by about that share in our tests."}]}}